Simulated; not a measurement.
{"formula": "NbFe2", "space_group": "P6_3/mmc", "property": "magnetic order and moments", "units": {}, "notes": ["A real order can be non-collinear, or repeat over a longer distance than any of the few arrangements that are calculated.", "A calculated order is given here only by its sort, so an antiferromagnetic one may have another pattern than the measured one.", "The starting structure is a calculated one from the Materials Project, with 12 atoms in the primitive cell.", "Each ground state has the lowest of a few collinear magnetic orders, which needn't be the real crystal's.", "A method without structure_from relaxed the crystal itself. Its time sums all of its runs on this crystal, with any search of magnetic orders. A method with structure_from starts from that ground state, whose runs its time leaves out, and so does one with relaxed_again_from, which then relaxes the crystal by its own method. Runs on elements and free atoms, which many crystals share, are mostly left out too. Machines differ, so like runs' times can differ severalfold. K-points are counted before symmetry."], "measured": [{"quantity": "magnetic order", "value": "antiferromagnetic", "conditions": "a spin-density wave, at low temperature", "source": "quoted by Brando et al., arXiv:1606.09416, 2016"}], "calculated": {"the local density approximation": [{"method": "LDA, among collinear orders", "program": "our DFT code", "qualified_as": {"magnetic order": "its energy against the other sort of order wasn't established"}, "values": {"magnetic order": "ferrimagnetic"}, "vCPU_hours": 16, "longest_run": "Our DFT code, LDA single point (12 atoms, 320 k-points, spin-polarised, light settings): 8.2 min on 4 vCPUs (Intel Xeon)"}], "GGAs": [{"method": "AM05, among collinear orders", "program": "VASP 6.6.1", "qualified_as": {"magnetic order": "undecided"}, "values": {"magnetic order": "ferrimagnetic"}}, {"method": "BLYP, among collinear orders", "program": "our DFT code", "qualified_as": {"magnetic order": "undecided"}, "values": {"magnetic order": "ferrimagnetic"}, "vCPU_hours": 13, "longest_run": "Our DFT code, BLYP single point (24 atoms, 160 k-points, spin-polarised, light settings): 6.0 min on 16 vCPUs (Intel Xeon)"}, {"method": "PBE, among collinear orders", "program": "VASP 6.6.1", "qualified_as": {"magnetic order": "undecided"}, "values": {"magnetic order": "ferrimagnetic"}}, {"method": "PBE, among collinear orders", "program": "our DFT code", "qualified_as": {"magnetic order": "undecided"}, "values": {"magnetic order": "ferrimagnetic"}, "vCPU_hours": 16, "longest_run": "Our DFT code, PBE single point (12 atoms, 320 k-points, spin-polarised, light settings): 10 min on 4 vCPUs (Intel Xeon)"}, {"method": "PBEsol, among collinear orders", "program": "our DFT code", "qualified_as": {"magnetic order": "its energy against the other sort of order wasn't established"}, "values": {"magnetic order": "ferrimagnetic"}, "vCPU_hours": 15, "longest_run": "Our DFT code, PBEsol single point, with its SCF unconverged (12 atoms, 320 k-points, spin-polarised, light settings): 16 min on 4 vCPUs (Intel Xeon)"}, {"method": "PBEsol, among collinear orders", "program": "VASP 6.6.1", "qualified_as": {"magnetic order": "its energy against the other sort of order wasn't established"}, "values": {"magnetic order": "ferrimagnetic"}}, {"method": "revPBE, among collinear orders", "program": "our DFT code", "qualified_as": {"magnetic order": "undecided"}, "values": {"magnetic order": "ferrimagnetic"}, "vCPU_hours": 16, "longest_run": "Our DFT code, revPBE single point (24 atoms, 160 k-points, spin-polarised, light settings): 7.4 min on 16 vCPUs (Intel Xeon)"}, {"method": "RPBE, among collinear orders", "program": "our DFT code", "qualified_as": {"magnetic order": "undecided"}, "caution": "Some of these results are doubtful; see the notes after them.", "values": {"magnetic order": "ferrimagnetic"}, "vCPU_hours": 16, "longest_run": "Our DFT code, RPBE single point (24 atoms, 160 k-points, spin-polarised, light settings): 11 min on 16 vCPUs (Intel Xeon)", "notes_on_the_results": {"notes": ["By our own fit to the orders' energies, the couplings compete. So a non-collinear order, which this search leaves out, may be lower."]}}], "GGAs with dispersion forces": [{"method": "optB86b-vdW, among collinear orders", "program": "VASP 6.6.1", "qualified_as": {"magnetic order": "undecided"}, "values": {"magnetic order": "ferrimagnetic"}}, {"method": "optB88-vdW, among collinear orders", "program": "VASP 6.6.1", "qualified_as": {"magnetic order": "its energy against the other sort of order wasn't established"}, "values": {"magnetic order": "ferrimagnetic"}}, {"method": "PBE+D3, among collinear orders", "program": "our DFT code", "qualified_as": {"magnetic order": "its energy against the other sort of order wasn't established"}, "values": {"magnetic order": "ferrimagnetic"}, "vCPU_hours": 14, "longest_run": "Our DFT code, PBE+D3 single point (12 atoms, 320 k-points, spin-polarised, light settings): 5.9 min on 4 vCPUs (Intel Xeon)"}, {"method": "rev-vdW-DF2, among collinear orders", "program": "VASP 6.6.1", "qualified_as": {"magnetic order": "undecided"}, "values": {"magnetic order": "ferrimagnetic"}}, {"method": "revPBE+D3, among collinear orders", "program": "our DFT code", "qualified_as": {"magnetic order": "its energy against the other sort of order wasn't established"}, "values": {"magnetic order": "ferrimagnetic"}, "vCPU_hours": 15, "longest_run": "Our DFT code, revPBE+D3 single point (12 atoms, 320 k-points, spin-polarised, light settings): 9.2 min on 4 vCPUs (Intel Xeon)"}, {"method": "rVV10, among collinear orders", "program": "VASP 6.6.1", "qualified_as": {"magnetic order": "undecided"}, "values": {"magnetic order": "ferrimagnetic"}}, {"method": "vdW-DF-cx, among collinear orders", "program": "VASP 6.6.1", "qualified_as": {"magnetic order": "undecided"}, "values": {"magnetic order": "ferrimagnetic"}}, {"method": "vdW-DF2, among collinear orders", "program": "VASP 6.6.1", "qualified_as": {"magnetic order": "undecided"}, "values": {"magnetic order": "ferrimagnetic"}}, {"method": "vdW-DF3-opt2, among collinear orders", "program": "VASP 6.6.1", "qualified_as": {"magnetic order": "its energy against the other sort of order wasn't established"}, "values": {"magnetic order": "ferrimagnetic"}}], "meta-GGAs": [{"method": "LAK, among collinear orders", "program": "VASP 6.6.1", "values": {"magnetic order": "ferromagnetic"}}, {"method": "MS2, among collinear orders", "program": "VASP 6.6.1", "notes": ["In our tests on magnetic metals, MS2's runs in VASP on one structure settled in states up to 0.17 eV per atom apart."], "values": {"magnetic order": "ferromagnetic"}}, {"method": "revTPSS, among collinear orders", "program": "VASP 6.6.1", "qualified_as": {"magnetic order": "undecided"}, "values": {"magnetic order": "ferrimagnetic"}}, {"method": "r²SCAN+D3, among collinear orders", "program": "our DFT code", "notes": ["In our tests, without D3, r²SCAN made most magnetic metals' net moments too large, a few by over half. A weak moment can be several times too large, and even a large one may not be real."], "caution": "Some of these results are doubtful; see the notes after them.", "values": {"magnetic order": "ferromagnetic"}, "vCPU_hours": 1.3, "longest_run": "Our DFT code, r²SCAN+D3 relaxation (12 atoms, 320 k-points, spin-polarised, 6 steps): 35 s on 16 vCPUs (Intel Xeon)", "notes_on_the_results": {"notes": ["By our own fit to the orders' energies, the couplings compete. So a non-collinear order, which this search leaves out, may be lower."]}}, {"method": "r²SCAN+D4, among collinear orders", "program": "our DFT code", "notes": ["In our tests, without D4, r²SCAN made most magnetic metals' net moments too large, a few by over half. A weak moment can be several times too large, and even a large one may not be real."], "values": {"magnetic order": "ferromagnetic"}, "vCPU_hours": 1.8, "longest_run": "Our DFT code, r²SCAN+D4 single point (12 atoms, 245 k-points, spin-polarised, light settings): 81 s on 4 vCPUs (Intel Xeon)"}, {"method": "r²SCAN+rVV10, among collinear orders", "program": "our DFT code", "notes": ["In our tests, without rVV10, r²SCAN made most magnetic metals' net moments too large, a few by over half. A weak moment can be several times too large, and even a large one may not be real."], "values": {"magnetic order": "ferromagnetic"}, "vCPU_hours": 1.8, "longest_run": "Our DFT code, r²SCAN+rVV10 relaxation (24 atoms, 128 k-points, spin-polarised, 7 steps): 85 s on 16 vCPUs (AMD EPYC)"}, {"method": "r²SCAN, among collinear orders", "program": "our DFT code", "notes": ["In our tests r²SCAN made most magnetic metals' net moments too large, a few by over half. A weak moment can be several times too large, and even a large one may not be real."], "values": {"magnetic order": "ferromagnetic"}, "vCPU_hours": 1.5, "longest_run": "Our DFT code, r²SCAN relaxation (24 atoms, 128 k-points, spin-polarised, 7 steps): 74 s on 16 vCPUs (Intel Xeon)"}, {"method": "r²SCAN, among collinear orders", "program": "VASP 6.6.1", "notes": ["In our tests r²SCAN made most magnetic metals' net moments too large, a few by over half. A weak moment can be several times too large, and even a large one may not be real."], "caution": "Some of these results are doubtful; see the notes after them.", "values": {"magnetic order": "ferromagnetic"}, "notes_on_the_results": {"notes": ["By our own fit to the orders' energies, the couplings compete. So a non-collinear order, which this search leaves out, may be lower."]}}, {"method": "r²SCAN, among collinear orders", "program": "ABINIT 10.8.3", "notes": ["In our tests r²SCAN made most magnetic metals' net moments too large, a few by over half. A weak moment can be several times too large, and even a large one may not be real."], "values": {"magnetic order": "ferromagnetic"}}, {"method": "r²SCAN-L, among collinear orders", "program": "VASP 6.6.1", "qualified_as": {"magnetic order": "undecided"}, "values": {"magnetic order": "antiferromagnetic"}}], "hybrid functionals": [{"method": "B3LYP, among a few collinear orders from r²SCAN's search", "program": "our DFT code", "qualified_as": {"magnetic order": "undecided"}, "notes": ["In a magnetic alloy or element, B3LYP has several states of the d orbitals, and one of lower symmetry may lie below this one. In our tests in HSE06 one did in four of eight such metals, by 0.04 to 0.21 eV per atom. Opposed spins can themselves lower the symmetry and reach such a state, so the difference between the two orders may be off by as much."], "values": {"magnetic order": "ferrimagnetic"}, "vCPU_hours": 96, "longest_run": "Our DFT code, B3LYP relaxation (24 atoms, 54 k-points, spin-polarised, 6 steps): 94 min on 32 vCPUs (Intel Xeon)"}, {"method": "HSE06+D3, among a few collinear orders from r²SCAN's search", "program": "our DFT code", "notes": ["In a magnetic alloy or element, HSE06+D3 has several states of the d orbitals, and one of lower symmetry may lie below this one. In our tests in HSE06 one did in four of eight such metals, by 0.04 to 0.21 eV per atom. Opposed spins can themselves lower the symmetry and reach such a state, so the difference between the two orders may be off by as much."], "values": {"magnetic order": "ferrimagnetic"}, "vCPU_hours": 37, "longest_run": "Our DFT code, HSE06+D3 relaxation (24 atoms, 54 k-points, spin-polarised, 6 steps): 33 min on 32 vCPUs (AMD EPYC)"}, {"method": "HSE06, among a few collinear orders from r²SCAN's search", "program": "our DFT code", "notes": ["In a magnetic alloy or element, HSE06 has several states of the d orbitals, and one of lower symmetry may lie below this one. In our tests in HSE06 one did in four of eight such metals, by 0.04 to 0.21 eV per atom. Opposed spins can themselves lower the symmetry and reach such a state, so the difference between the two orders may be off by as much."], "values": {"magnetic order": "ferrimagnetic"}, "vCPU_hours": 76, "longest_run": "Our DFT code, HSE06 relaxation (24 atoms, 54 k-points, spin-polarised, 8 steps): 1.9 h on 32 vCPUs (Intel Xeon)"}, {"method": "HSEsol, among a few collinear orders from r²SCAN's search", "program": "our DFT code", "notes": ["In a magnetic alloy or element, HSEsol has several states of the d orbitals, and one of lower symmetry may lie below this one. In our tests in HSE06 one did in four of eight such metals, by 0.04 to 0.21 eV per atom. Opposed spins can themselves lower the symmetry and reach such a state, so the difference between the two orders may be off by as much."], "values": {"magnetic order": "ferrimagnetic"}, "vCPU_hours": 102, "longest_run": "Our DFT code, HSEsol relaxation (24 atoms, 54 k-points, spin-polarised, 6 steps): 2.2 h on 32 vCPUs (Intel Xeon)"}, {"method": "PBE0, among a few collinear orders from r²SCAN's search", "program": "our DFT code", "notes": ["In a magnetic alloy or element, PBE0 has several states of the d orbitals, and one of lower symmetry may lie below this one. In our tests in HSE06 one did in four of eight such metals, by 0.04 to 0.21 eV per atom. Opposed spins can themselves lower the symmetry and reach such a state, so the difference between the two orders may be off by as much."], "values": {"magnetic order": "ferrimagnetic"}, "vCPU_hours": 73, "longest_run": "Our DFT code, PBE0 relaxation (24 atoms, 54 k-points, spin-polarised, 6 steps): 64 min on 32 vCPUs (AMD EPYC)"}, {"method": "r²SCAN0, among a few collinear orders from r²SCAN's search", "program": "our DFT code", "qualified_as": {"magnetic order": "its energy against the other sort of order wasn't established"}, "values": {"magnetic order": "ferrimagnetic"}, "vCPU_hours": 83, "longest_run": "Our DFT code, r²SCAN0 relaxation (24 atoms, 54 k-points, spin-polarised, 11 steps): 1.7 h on 32 vCPUs (AMD EPYC)"}, {"method": "r²SCANh, among a few collinear orders from r²SCAN's search", "program": "our DFT code", "qualified_as": {"magnetic order": "its energy against the other sort of order wasn't established"}, "values": {"magnetic order": "ferromagnetic"}, "vCPU_hours": 35, "longest_run": "Our DFT code, r²SCANh relaxation (24 atoms, 54 k-points, spin-polarised, 6 steps): 36 min on 32 vCPUs (AMD EPYC)"}]}, "without_a_value": [{"methods": ["BEEF-vdW in VASP", "OFR2 in VASP"], "why": "It gave no result. The electrons did not reach self-consistency."}, {"methods": ["PBE+U in our DFT code"], "why": "Our set-up doesn't run it: PBE+U's Hubbard U and elements' energies were fitted to oxides, and don't hold in an alloy."}, {"methods": ["SCAN in VASP"], "why": "Our set-up doesn't run it."}]}